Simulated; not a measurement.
{"formula": "IrAs3", "space_group": "Im-3", "property": "cell", "units": {"volume": "Å³ per atom", "a": "Å"}, "notes": ["The measured volume is a single paper's, mostly at room temperature, and other papers' can differ from it by 1 or 2%.", "A calculated cell leaves out zero-point and thermal expansion, unless its method names them.", "The starting structure is a measured one from the Crystallography Open Database, with 16 atoms in the primitive cell.", "A method without structure_from relaxed the crystal itself. Its time sums all of its runs on this crystal, with any search of magnetic orders. A method with structure_from starts from that ground state, whose runs its time leaves out, and so does one with relaxed_again_from, which then relaxes the crystal by its own method. Runs on elements and free atoms, which many crystals share, are mostly left out too. Machines differ, so like runs' times can differ severalfold. K-points are counted before symmetry."], "measured": [{"quantity": "volume", "value": 18.97, "conditions": "at an unlisted temperature", "source": "Acta Chemica Scandinavica A 28, 99, 1974; COD 9016517"}, {"quantity": "a", "value": 8.467, "conditions": "at an unlisted temperature", "source": "Acta Chemica Scandinavica A 28, 99, 1974; COD 9016517"}], "calculated": {"the local density approximation": [{"method": "LDA", "program": "our DFT code", "values": {"volume": 18.74, "a": 8.433}, "minus_measured": {"volume": -0.23, "a": -0.034}, "volume_above_measured_percent": -1.2, "vCPU_hours": 0.17, "longest_run": "Our DFT code, LDA single point with band energies (16 atoms, 5×5×5 k-mesh, bands at 35 k-points): 31 s on 4 vCPUs (Intel Xeon)"}], "GGAs": [{"method": "AM05", "program": "VASP 6.6.1", "values": {"volume": 19.0, "a": 8.471}, "minus_measured": {"volume": 0.03, "a": 0.004}, "volume_above_measured_percent": 0.1}, {"method": "BLYP", "program": "our DFT code", "values": {"volume": 20.93, "a": 8.75}, "minus_measured": {"volume": 1.96, "a": 0.283}, "volume_above_measured_percent": 10.4, "vCPU_hours": 0.23, "longest_run": "Our DFT code, BLYP relaxation (16 atoms, 5×5×5 k-mesh, 6 steps): 41 s on 4 vCPUs (Intel Xeon)"}, {"method": "PBE", "program": "our DFT code", "values": {"volume": 19.76, "a": 8.584}, "minus_measured": {"volume": 0.79, "a": 0.117}, "volume_above_measured_percent": 4.2, "vCPU_hours": 0.25, "longest_run": "Our DFT code, PBE relaxation (16 atoms, 4×4×4 k-mesh, 5 steps): 31 s on 4 vCPUs (Intel Xeon)"}, {"method": "PBEsol", "program": "our DFT code", "values": {"volume": 19.08, "a": 8.484}, "minus_measured": {"volume": 0.11, "a": 0.017}, "volume_above_measured_percent": 0.6, "vCPU_hours": 0.18, "longest_run": "Our DFT code, PBEsol relaxation (16 atoms, 4×4×4 k-mesh, 5 steps): 32 s on 4 vCPUs (Intel Xeon)"}, {"method": "revPBE", "program": "our DFT code", "values": {"volume": 20.0, "a": 8.618}, "minus_measured": {"volume": 1.03, "a": 0.151}, "volume_above_measured_percent": 5.5, "vCPU_hours": 0.25, "longest_run": "Our DFT code, revPBE relaxation (16 atoms, 4×4×4 k-mesh, 5 steps): 32 s on 4 vCPUs (Intel Xeon)"}, {"method": "RPBE", "program": "our DFT code", "values": {"volume": 20.1, "a": 8.632}, "minus_measured": {"volume": 1.13, "a": 0.165}, "volume_above_measured_percent": 6.0, "vCPU_hours": 0.27, "longest_run": "Our DFT code, RPBE relaxation (16 atoms, 4×4×4 k-mesh, 5 steps): 32 s on 4 vCPUs (Intel Xeon)"}, {"method": "PBEsol, at 300 K with vibrations, on the crystal relaxed again in that", "program": "Our DFT code; the learned potential PET-OMAD; the learned potential PET-MAD; the learned potential PET-OMat", "relaxed_again_from": "r²SCAN", "calculation": "quasi-harmonic phonons", "notes": ["Learned potentials only chose its wavevectors and screened its stability."], "values": {"volume": 19.2}, "details": {"volume": "and 19.08 without them"}, "minus_measured": {"volume": 0.23}, "vCPU_hours": 1.6, "longest_run": "Our DFT code, PBEsol single point (32 atoms, 48 k-points): 36 s on 16 vCPUs (AMD EPYC)"}], "GGAs with dispersion forces": [{"method": "BEEF-vdW", "program": "VASP 6.6.1", "values": {"volume": 20.07, "a": 8.628}, "minus_measured": {"volume": 1.1, "a": 0.161}, "volume_above_measured_percent": 5.8}, {"method": "optB86b-vdW", "program": "VASP 6.6.1", "values": {"volume": 19.46, "a": 8.54}, "minus_measured": {"volume": 0.49, "a": 0.073}, "volume_above_measured_percent": 2.6}, {"method": "optB88-vdW", "program": "VASP 6.6.1", "values": {"volume": 19.87, "a": 8.598}, "minus_measured": {"volume": 0.9, "a": 0.131}, "volume_above_measured_percent": 4.7}, {"method": "PBE+D3", "program": "our DFT code", "values": {"volume": 19.18, "a": 8.499}, "minus_measured": {"volume": 0.21, "a": 0.032}, "volume_above_measured_percent": 1.1, "vCPU_hours": 0.18, "longest_run": "Our DFT code, PBE+D3 single point with band energies (16 atoms, 5×5×5 k-mesh, bands at 35 k-points): 33 s on 4 vCPUs (Intel Xeon)"}, {"method": "rev-vdW-DF2", "program": "VASP 6.6.1", "values": {"volume": 19.54, "a": 8.551}, "minus_measured": {"volume": 0.57, "a": 0.084}, "volume_above_measured_percent": 3.0}, {"method": "revPBE+D3", "program": "our DFT code", "values": {"volume": 18.89, "a": 8.455}, "minus_measured": {"volume": -0.08, "a": -0.012}, "volume_above_measured_percent": -0.4, "vCPU_hours": 0.17, "longest_run": "Our DFT code, revPBE+D3 single point with band energies (16 atoms, 5×5×5 k-mesh, bands at 35 k-points): 33 s on 4 vCPUs (Intel Xeon)"}, {"method": "rVV10", "program": "VASP 6.6.1", "values": {"volume": 20.49, "a": 8.687}, "minus_measured": {"volume": 1.52, "a": 0.22}, "volume_above_measured_percent": 8.0}, {"method": "vdW-DF-cx", "program": "VASP 6.6.1", "values": {"volume": 19.2, "a": 8.502}, "minus_measured": {"volume": 0.23, "a": 0.035}, "volume_above_measured_percent": 1.2}, {"method": "vdW-DF2", "program": "VASP 6.6.1", "values": {"volume": 21.85, "a": 8.876}, "minus_measured": {"volume": 2.88, "a": 0.409}, "volume_above_measured_percent": 15.2}, {"method": "vdW-DF3-opt2", "program": "VASP 6.6.1", "values": {"volume": 19.5, "a": 8.545}, "minus_measured": {"volume": 0.53, "a": 0.078}, "volume_above_measured_percent": 2.8}], "meta-GGAs": [{"method": "LAK", "program": "VASP 6.6.1", "values": {"volume": 19.92, "a": 8.606}, "minus_measured": {"volume": 0.95, "a": 0.139}, "volume_above_measured_percent": 5.0}, {"method": "MS2", "program": "VASP 6.6.1", "values": {"volume": 18.82, "a": 8.444}, "minus_measured": {"volume": -0.15, "a": -0.023}, "volume_above_measured_percent": -0.8}, {"method": "OFR2", "program": "VASP 6.6.1", "values": {"volume": 19.11, "a": 8.488}, "minus_measured": {"volume": 0.14, "a": 0.021}, "volume_above_measured_percent": 0.8}, {"method": "revTPSS", "program": "VASP 6.6.1", "values": {"volume": 19.13, "a": 8.49}, "minus_measured": {"volume": 0.16, "a": 0.023}, "volume_above_measured_percent": 0.8}, {"method": "r²SCAN", "program": "our DFT code", "values": {"volume": 19.29, "a": 8.514}, "minus_measured": {"volume": 0.32, "a": 0.047}, "volume_above_measured_percent": 1.7, "vCPU_hours": 0.18, "longest_run": "Our DFT code, r²SCAN relaxation (16 atoms, 4×4×4 k-mesh, 5 steps): 26 s on 4 vCPUs (Intel Xeon)"}, {"method": "r²SCAN", "program": "VASP 6.6.1", "values": {"volume": 19.3, "a": 8.516}, "minus_measured": {"volume": 0.33, "a": 0.049}, "volume_above_measured_percent": 1.8}, {"method": "r²SCAN+D3", "program": "our DFT code", "values": {"volume": 19.04, "a": 8.477}, "minus_measured": {"volume": 0.07, "a": 0.01}, "volume_above_measured_percent": 0.4, "vCPU_hours": 0.13, "longest_run": "Our DFT code, r²SCAN+D3 single point with band energies (16 atoms, 5×5×5 k-mesh, bands at 4 k-points): 20 s on 4 vCPUs (Intel Xeon)"}, {"method": "r²SCAN+D4", "program": "our DFT code", "values": {"volume": 19.1, "a": 8.486}, "minus_measured": {"volume": 0.13, "a": 0.019}, "volume_above_measured_percent": 0.7, "vCPU_hours": 0.17, "longest_run": "Our DFT code, r²SCAN+D4 single point (16 atoms, 6×6×6 k-mesh): 29 s on 4 vCPUs (Intel Xeon)"}, {"method": "r²SCAN+rVV10", "program": "our DFT code", "values": {"volume": 19.13, "a": 8.49}, "minus_measured": {"volume": 0.16, "a": 0.023}, "volume_above_measured_percent": 0.8, "vCPU_hours": 0.2, "longest_run": "Our DFT code, r²SCAN+rVV10 single point (16 atoms, 6×6×6 k-mesh): 34 s on 4 vCPUs (Intel Xeon)"}, {"method": "SCAN", "program": "VASP 6.6.1", "values": {"volume": 18.98, "a": 8.468}, "minus_measured": {"volume": 0.01, "a": 0.001}, "volume_above_measured_percent": 0.0}, {"method": "r²SCAN, at 300 K with vibrations", "program": "Our DFT code; the learned potential PET-OMAD; the learned potential PET-MAD; the learned potential PET-OMat", "structure_from": "r²SCAN", "calculation": "quasi-harmonic phonons", "notes": ["Learned potentials only chose its wavevectors and screened its stability."], "values": {"volume": 19.42}, "details": {"volume": "and 19.29 without them"}, "minus_measured": {"volume": 0.45}, "vCPU_hours": 3.2, "longest_run": "Our DFT code, r²SCAN single point (32 atoms, 96 k-points): 1.8 min on 16 vCPUs (AMD EPYC)"}], "hybrid functionals": [{"method": "B3LYP", "program": "our DFT code", "values": {"volume": 20.0, "a": 8.618}, "minus_measured": {"volume": 1.03, "a": 0.151}, "volume_above_measured_percent": 5.5, "vCPU_hours": 1.7, "longest_run": "Our DFT code, B3LYP relaxation (16 atoms, 32 k-points, 5 steps): 78 s on 16 vCPUs (AMD EPYC)"}, {"method": "HSE06", "program": "our DFT code", "values": {"volume": 19.03, "a": 8.476}, "minus_measured": {"volume": 0.06, "a": 0.009}, "volume_above_measured_percent": 0.3, "vCPU_hours": 1.1, "longest_run": "Our DFT code, HSE06 relaxation (16 atoms, 3×3×3 k-mesh, 5 steps): 66 s on 16 vCPUs (Intel Xeon)"}, {"method": "HSE06+D3", "program": "our DFT code", "values": {"volume": 18.41, "a": 8.383}, "minus_measured": {"volume": -0.56, "a": -0.084}, "volume_above_measured_percent": -2.9, "vCPU_hours": 1.2, "longest_run": "Our DFT code, HSE06+D3 single point (16 atoms, 3×3×3 k-mesh, spin-polarised): 58 s on 16 vCPUs (AMD EPYC)"}, {"method": "HSEsol", "program": "our DFT code", "values": {"volume": 18.66, "a": 8.421}, "minus_measured": {"volume": -0.31, "a": -0.046}, "volume_above_measured_percent": -1.6, "vCPU_hours": 2.6, "longest_run": "Our DFT code, HSEsol single point (16 atoms, 3×3×3 k-mesh, spin-polarised): 2.7 min on 16 vCPUs (Intel Xeon)"}, {"method": "PBE0", "program": "our DFT code", "values": {"volume": 19.02, "a": 8.475}, "minus_measured": {"volume": 0.05, "a": 0.008}, "volume_above_measured_percent": 0.3, "vCPU_hours": 1.1, "longest_run": "Our DFT code, PBE0 single point (16 atoms, 3×3×3 k-mesh, spin-polarised): 57 s on 16 vCPUs (AMD EPYC)"}, {"method": "r²SCAN0", "program": "our DFT code", "values": {"volume": 18.8, "a": 8.441}, "minus_measured": {"volume": -0.17, "a": -0.026}, "volume_above_measured_percent": -0.9, "vCPU_hours": 1.1, "longest_run": "Our DFT code, r²SCAN0 single point (16 atoms, 3×3×3 k-mesh, spin-polarised): 72 s on 16 vCPUs (AMD EPYC)"}, {"method": "r²SCANh", "program": "our DFT code", "values": {"volume": 19.08, "a": 8.483}, "minus_measured": {"volume": 0.11, "a": 0.016}, "volume_above_measured_percent": 0.6, "vCPU_hours": 1.1, "longest_run": "Our DFT code, r²SCANh single point (16 atoms, 3×3×3 k-mesh, spin-polarised): 74 s on 16 vCPUs (AMD EPYC)"}]}, "without_a_value": [{"methods": ["AFQMC on the volume, on r²SCAN in our DFT code"], "why": "Our set-up doesn't run it: The RPA that corrects AFQMC could outlast the 20 hours that a run is given here. That limit goes by the cell's volume and electrons, the number of its symmetry operations, and an estimate of its k-mesh, which changes in steps, so that a slightly larger cell can be within it. It is reached sooner with the d shell of Ir."}]}